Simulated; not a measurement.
{"formula": "Sb2Se3", "space_group": "Pnma", "property": "formation and cohesive energy", "units": {"formation energy": "eV per atom", "cohesive energy": "eV per atom"}, "notes": ["A measured enthalpy of formation is usually for about 298 K, and from the elements in their standard states. It includes zero-point motion and the heat that the compound and its elements take up from 0 K, which a calculated formation energy leaves out.", "The measured volume is a single paper's, mostly at room temperature, and other papers' can differ from it by 1 or 2%.", "The starting structure is a measured one from the Crystallography Open Database, with 20 atoms in the primitive cell.", "A method without structure_from relaxed the crystal itself. Its time sums all of its runs on this crystal, with any search of magnetic orders. A method with structure_from starts from that ground state, whose runs its time leaves out, and so does one with relaxed_again_from, which then relaxes the crystal by its own method. Runs on elements and free atoms, which many crystals share, are mostly left out too. Machines differ, so like runs' times can differ severalfold. K-points are counted before symmetry."], "measured": [{"quantity": "enthalpy of formation", "value": -0.265, "conditions": "at 298.15 K, by direct synthesis calorimetry, taken here to be of the form with space group Pnma", "source": "Osadchii et al., Thermochimica Acta, 2020"}, {"quantity": "cohesive energy", "value": 2.83, "conditions": "as an enthalpy, which we made from the first enthalpy of formation above and the elements' measured enthalpies of atomisation at 298 K", "source": "for the elements, Li, A Compendium of Geochemistry, 2000, Table I-2, mostly from the NBS tables of 1982; Grønvold et al., The Actinide Chalcogenides, 1984, as quoted by Chandrasekharaiah and Margrave, J. Phys. Chem. Ref. Data 23, 499, 1994", "remark": "Vibrations, and the free atoms' spin–orbit coupling, usually put such a value below the cohesive energy that is calculated without them, most of all with light or with heavy elements."}], "calculated": {"learned potentials": [{"method": "MACE-MPA-0 (a learned potential that was trained on PBE), at its own relaxed structure and not DFT's", "program": "UPET 0.3.1; MACE 0.3.16; ASE 3.30", "values": {"formation energy": -0.271}, "minus_measured": {"formation energy": -0.006}, "vCPU_hours": 0.66, "longest_run": "The learned potentials MACE-MPA-0, PET-MAD, PET-OMat and PET-OMATPES, relaxation in each (32 atoms): 71 s on 4 vCPUs (AMD EPYC)", "time_is_shared_with": ["PET-MAD", "PET-OMATPES", "PET-OMat"]}, {"method": "PET-MAD (a learned potential that was trained on r²SCAN), at its own relaxed structure and not DFT's", "program": "UPET 0.3.1; MACE 0.3.16; ASE 3.30", "values": {"formation energy": -0.283}, "minus_measured": {"formation energy": -0.018}, "vCPU_hours": 0.66, "longest_run": "The learned potentials MACE-MPA-0, PET-MAD, PET-OMat and PET-OMATPES, relaxation in each (32 atoms): 71 s on 4 vCPUs (AMD EPYC)", "time_is_shared_with": ["PET-OMATPES", "PET-OMat", "MACE-MPA-0"]}, {"method": "PET-OMat (a learned potential that was trained on PBE), at its own relaxed structure and not DFT's", "program": "UPET 0.3.1; MACE 0.3.16; ASE 3.30", "values": {"formation energy": -0.26}, "minus_measured": {"formation energy": 0.005}, "vCPU_hours": 0.66, "longest_run": "The learned potentials MACE-MPA-0, PET-MAD, PET-OMat and PET-OMATPES, relaxation in each (32 atoms): 71 s on 4 vCPUs (AMD EPYC)", "time_is_shared_with": ["PET-MAD", "PET-OMATPES", "MACE-MPA-0"]}, {"method": "PET-OMATPES (a learned potential that was trained on r²SCAN), at its own relaxed structure and not DFT's", "program": "UPET 0.3.1; MACE 0.3.16; ASE 3.30", "values": {"formation energy": -0.292}, "minus_measured": {"formation energy": -0.027}, "vCPU_hours": 0.66, "longest_run": "The learned potentials MACE-MPA-0, PET-MAD, PET-OMat and PET-OMATPES, relaxation in each (32 atoms): 71 s on 4 vCPUs (AMD EPYC)", "time_is_shared_with": ["PET-MAD", "PET-OMat", "MACE-MPA-0"]}], "the local density approximation": [{"method": "LDA", "program": "our DFT code", "notes": ["Its PAW files were made for PBE, and in tests two programs' LDA formation energies typically differed by 0.01 eV per atom, and by 0.02 in oxides."], "values": {"formation energy": -0.246}, "minus_measured": {"formation energy": 0.019}, "volume_above_measured_percent": -4.9, "vCPU_hours": 1.2, "longest_run": "Our DFT code, LDA single point (20 atoms, 20 k-points, spin-polarised): 1.7 min on 4 vCPUs (Intel Xeon)"}], "GGAs": [{"method": "AM05", "program": "VASP 6.6.1", "values": {"formation energy": -0.256}, "minus_measured": {"formation energy": 0.009}, "volume_above_measured_percent": 2.9}, {"method": "BLYP", "program": "our DFT code", "caution": "Some of these results are doubtful; see the notes after them.", "values": {"formation energy": -0.228}, "minus_measured": {"formation energy": 0.037}, "volume_above_measured_percent": 75.3, "vCPU_hours": 2.0, "longest_run": "Our DFT code, BLYP relaxation, unconverged (20 atoms, 20 k-points, 30 steps): 11 min on 4 vCPUs (Intel Xeon)", "notes_on_the_results": {"notes": ["Its relaxation moved far from the starting structure, so its bonding may differ from the real crystal's.", "Its layers, chains or molecules are all but unbound in this functional, so its volume probably depends on where the relaxation stopped."]}}, {"method": "PBE", "program": "VASP 6.6.1", "values": {"formation energy": -0.257}, "minus_measured": {"formation energy": 0.008}, "volume_above_measured_percent": 11.3}, {"method": "PBE", "program": "our DFT code", "values": {"formation energy": -0.261}, "minus_measured": {"formation energy": 0.004}, "volume_above_measured_percent": 11.2, "vCPU_hours": 0.94, "longest_run": "Our DFT code, PBE relaxation (20 atoms, 20 k-points, 11 steps): 2.7 min on 4 vCPUs (Intel Xeon)"}, {"method": "PBEsol", "program": "our DFT code", "values": {"formation energy": -0.257}, "minus_measured": {"formation energy": 0.008}, "volume_above_measured_percent": -1.2, "vCPU_hours": 1.0, "longest_run": "Our DFT code, PBEsol relaxation (20 atoms, 40 k-points, 5 steps): 90 s on 16 vCPUs (Intel Xeon)"}, {"method": "PBEsol", "program": "VASP 6.6.1", "values": {"formation energy": -0.25}, "minus_measured": {"formation energy": 0.015}, "volume_above_measured_percent": -1.1}, {"method": "revPBE", "program": "our DFT code", "caution": "Some of these results are doubtful; see the notes after them.", "values": {"formation energy": -0.241}, "minus_measured": {"formation energy": 0.024}, "volume_above_measured_percent": 52.7, "vCPU_hours": 2.1, "longest_run": "Our DFT code, revPBE relaxation (20 atoms, 20 k-points, 29 steps): 21 min on 4 vCPUs (Intel Xeon)", "notes_on_the_results": {"notes": ["Its relaxation moved far from the starting structure, so its bonding may differ from the real crystal's.", "Its layers, chains or molecules are all but unbound in this functional, so its volume probably depends on where the relaxation stopped."]}}, {"method": "RPBE", "program": "our DFT code", "caution": "Some of these results are doubtful; see the notes after them.", "values": {"formation energy": -0.239}, "minus_measured": {"formation energy": 0.026}, "volume_above_measured_percent": 46.8, "vCPU_hours": 1.7, "longest_run": "Our DFT code, RPBE relaxation (20 atoms, 20 k-points, 30 steps): 11 min on 4 vCPUs (Intel Xeon)", "notes_on_the_results": {"notes": ["Its relaxation moved far from the starting structure, so its bonding may differ from the real crystal's.", "Its layers, chains or molecules are all but unbound in this functional, so its volume probably depends on where the relaxation stopped."]}}], "GGAs with dispersion forces": [{"method": "BEEF-vdW", "program": "VASP 6.6.1", "values": {"formation energy": -0.262}, "minus_measured": {"formation energy": 0.003}, "volume_above_measured_percent": 15.3}, {"method": "optB86b-vdW", "program": "VASP 6.6.1", "values": {"formation energy": -0.256}, "minus_measured": {"formation energy": 0.009}, "volume_above_measured_percent": 2.1}, {"method": "optB88-vdW", "program": "VASP 6.6.1", "values": {"formation energy": -0.257}, "minus_measured": {"formation energy": 0.008}, "volume_above_measured_percent": 5.7}, {"method": "PBE+D3", "program": "our DFT code", "values": {"formation energy": -0.265}, "minus_measured": {"formation energy": 0.0}, "volume_above_measured_percent": -1.8, "vCPU_hours": 0.88, "longest_run": "Our DFT code, PBE+D3 relaxation (20 atoms, 20 k-points, 12 steps): 2.9 min on 4 vCPUs (Intel Xeon)"}, {"method": "rev-vdW-DF2", "program": "VASP 6.6.1", "values": {"formation energy": -0.253}, "minus_measured": {"formation energy": 0.012}, "volume_above_measured_percent": 2.5}, {"method": "revPBE+D3", "program": "our DFT code", "values": {"formation energy": -0.271}, "minus_measured": {"formation energy": -0.006}, "volume_above_measured_percent": -5.5, "vCPU_hours": 1.6, "longest_run": "Our DFT code, revPBE+D3 relaxation (20 atoms, 20 k-points, 12 steps): 3.7 min on 4 vCPUs (Intel Xeon)"}, {"method": "rVV10", "program": "VASP 6.6.1", "values": {"formation energy": -0.242}, "minus_measured": {"formation energy": 0.023}, "volume_above_measured_percent": 7.8}, {"method": "vdW-DF-cx", "program": "VASP 6.6.1", "values": {"formation energy": -0.254}, "minus_measured": {"formation energy": 0.011}, "volume_above_measured_percent": -0.8}, {"method": "vdW-DF2", "program": "VASP 6.6.1", "values": {"formation energy": -0.238}, "minus_measured": {"formation energy": 0.027}, "volume_above_measured_percent": 22.1}, {"method": "vdW-DF3-opt2", "program": "VASP 6.6.1", "values": {"formation energy": -0.251}, "minus_measured": {"formation energy": 0.014}, "volume_above_measured_percent": 1.5}, {"method": "BEEF-vdW, with its ensemble's spread", "program": "VASP 6.6.1", "relaxed_again_from": "r²SCAN+rVV10", "uncertainty_of_the_calculation": {"formation energy": 0.03}, "values": {"formation energy": -0.262}, "minus_measured": {"formation energy": 0.003}}], "meta-GGAs": [{"method": "LAK", "program": "VASP 6.6.1", "values": {"formation energy": -0.233}, "minus_measured": {"formation energy": 0.032}, "volume_above_measured_percent": 18.8}, {"method": "MS2", "program": "VASP 6.6.1", "values": {"formation energy": -0.253}, "minus_measured": {"formation energy": 0.012}, "volume_above_measured_percent": 3.8}, {"method": "OFR2", "program": "VASP 6.6.1", "notes": ["In our tests this functional took one or more elements, which it isn't run on, to energies that seem too low by over 0.1 eV per atom. A compound could do the same."], "values": {"formation energy": -0.26}, "minus_measured": {"formation energy": 0.005}, "volume_above_measured_percent": 1.4}, {"method": "revTPSS", "program": "VASP 6.6.1", "notes": ["In our tests this functional took one or more elements, which it isn't run on, to energies that seem too low by over 0.1 eV per atom. A compound could do the same."], "values": {"formation energy": -0.292}, "minus_measured": {"formation energy": -0.027}, "volume_above_measured_percent": 2.7}, {"method": "r²SCAN", "program": "our DFT code", "values": {"formation energy": -0.287, "cohesive energy": 2.82}, "minus_measured": {"formation energy": -0.022, "cohesive energy": -0.01}, "volume_above_measured_percent": 9.0, "vCPU_hours": 1.4, "longest_run": "Our DFT code, r²SCAN relaxation (20 atoms, 20 k-points, 9 steps): 3.2 min on 16 vCPUs (Intel Xeon)"}, {"method": "r²SCAN", "program": "VASP 6.6.1", "values": {"formation energy": -0.287, "cohesive energy": 2.82}, "minus_measured": {"formation energy": -0.022, "cohesive energy": -0.01}, "volume_above_measured_percent": 8.9}, {"method": "r²SCAN", "program": "ABINIT 10.8.3", "values": {"formation energy": -0.287}, "minus_measured": {"formation energy": -0.022}, "volume_above_measured_percent": 8.7}, {"method": "r²SCAN+D3", "program": "our DFT code", "values": {"formation energy": -0.29}, "minus_measured": {"formation energy": -0.025}, "volume_above_measured_percent": 3.0, "vCPU_hours": 1.5, "longest_run": "Our DFT code, r²SCAN+D3 single point (20 atoms, 20 k-points, spin-polarised): 2.9 min on 4 vCPUs (Intel Xeon)"}, {"method": "r²SCAN+D4", "program": "our DFT code", "values": {"formation energy": -0.287}, "minus_measured": {"formation energy": -0.022}, "volume_above_measured_percent": 4.3, "vCPU_hours": 1.6, "longest_run": "Our DFT code, r²SCAN+D4 single point (20 atoms, 20 k-points, spin-polarised): 2.9 min on 4 vCPUs (Intel Xeon)"}, {"method": "r²SCAN+rVV10", "program": "our DFT code", "values": {"formation energy": -0.289, "cohesive energy": 3.03}, "minus_measured": {"formation energy": -0.024, "cohesive energy": 0.2}, "volume_above_measured_percent": 3.2, "vCPU_hours": 1.1, "longest_run": "Our DFT code, r²SCAN+rVV10 single point (20 atoms, 20 k-points, spin-polarised): 1.7 min on 4 vCPUs (AMD EPYC)"}, {"method": "r²SCAN-L", "program": "VASP 6.6.1", "notes": ["In our tests this functional took one or more elements, which it isn't run on, to energies that seem too low by over 0.1 eV per atom. A compound could do the same."], "values": {"formation energy": -0.278}, "minus_measured": {"formation energy": -0.013}, "volume_above_measured_percent": 9.7}, {"method": "SCAN", "program": "VASP 6.6.1", "values": {"formation energy": -0.219}, "minus_measured": {"formation energy": 0.046}, "volume_above_measured_percent": 5.6}, {"method": "r²SCAN+rVV10, corrected for spin–orbit coupling", "program": "our DFT code", "structure_from": "r²SCAN+rVV10", "spin_orbit_shift_from": {"formation energy": "r²SCAN+rVV10+SOC in our DFT code", "cohesive energy": "r²SCAN+rVV10+SOC in our DFT code"}, "values": {"formation energy": -0.281}, "minus_measured": {"formation energy": -0.016}, "vCPU_hours": 0.8, "longest_run": "Our DFT code, r²SCAN+rVV10+SOC single point with band energies (20 atoms, 12 k-points, bands at 15 k-points): 3.0 min on 16 vCPUs (AMD EPYC)"}, {"method": "r²SCAN, corrected for spin–orbit coupling", "program": "our DFT code", "structure_from": "r²SCAN", "spin_orbit_shift_from": {"formation energy": "r²SCAN+SOC in our DFT code", "cohesive energy": "r²SCAN+SOC in our DFT code"}, "values": {"formation energy": -0.279}, "minus_measured": {"formation energy": -0.014}, "vCPU_hours": 1.6, "longest_run": "Our DFT code, r²SCAN+SOC single point with band energies (20 atoms, 12 k-points, bands at 16 k-points): 5.9 min on 16 vCPUs (Intel Xeon)"}], "hybrid functionals": [{"method": "HSE06", "program": "our DFT code", "values": {"formation energy": -0.267}, "minus_measured": {"formation energy": -0.002}, "volume_above_measured_percent": 9.5, "vCPU_hours": 15, "longest_run": "Our DFT code, HSE06 relaxation (20 atoms, 12 k-points, 6 steps): 12 min on 32 vCPUs (Intel Xeon)"}, {"method": "HSE06", "program": "VASP 6.6.1", "values": {"formation energy": -0.268}, "minus_measured": {"formation energy": -0.003}, "volume_above_measured_percent": 8.6}, {"method": "HSE06+D3", "program": "our DFT code", "values": {"formation energy": -0.283}, "minus_measured": {"formation energy": -0.018}, "volume_above_measured_percent": -4.7, "vCPU_hours": 14, "longest_run": "Our DFT code, HSE06+D3 relaxation (20 atoms, 12 k-points, 8 steps): 38 min on 16 vCPUs (AMD EPYC)"}, {"method": "HSEsol", "program": "our DFT code", "values": {"formation energy": -0.277}, "minus_measured": {"formation energy": -0.012}, "volume_above_measured_percent": 0.8, "vCPU_hours": 17, "longest_run": "Our DFT code, HSEsol relaxation (20 atoms, 12 k-points, 9 steps): 17 min on 32 vCPUs (Intel Xeon)"}, {"method": "PBE0", "program": "our DFT code", "values": {"formation energy": -0.27}, "minus_measured": {"formation energy": -0.005}, "volume_above_measured_percent": 9.7, "vCPU_hours": 16, "longest_run": "Our DFT code, PBE0 relaxation (20 atoms, 12 k-points, 6 steps): 18 min on 32 vCPUs (Intel Xeon)"}, {"method": "r²SCAN0", "program": "our DFT code", "values": {"formation energy": -0.284}, "minus_measured": {"formation energy": -0.019}, "volume_above_measured_percent": 9.6, "vCPU_hours": 14, "longest_run": "Our DFT code, r²SCAN0 relaxation (20 atoms, 12 k-points, 9 steps): 15 min on 32 vCPUs (Intel Xeon)"}, {"method": "r²SCANh", "program": "our DFT code", "values": {"formation energy": -0.286}, "minus_measured": {"formation energy": -0.021}, "volume_above_measured_percent": 9.1, "vCPU_hours": 13, "longest_run": "Our DFT code, r²SCANh relaxation (20 atoms, 12 k-points, 8 steps): 15 min on 32 vCPUs (Intel Xeon)"}, {"method": "HSE06, corrected for spin–orbit coupling", "program": "our DFT code", "structure_from": "HSE06", "spin_orbit_shift_from": {"formation energy": "r²SCAN+SOC in our DFT code"}, "values": {"formation energy": -0.258}, "minus_measured": {"formation energy": 0.007}, "vCPU_hours": 5.2, "longest_run": "Our DFT code, HSE06+SOC single point with band energies (20 atoms, 6 k-points, bands at 3 k-points): 7.2 min on 32 vCPUs (AMD EPYC)"}], "the RPA": [{"method": "RPA", "program": "VASP 6.6.1", "structure_from": "r²SCAN+rVV10", "uncertainty_of_the_calculation": {"formation energy": 0.03, "cohesive energy": 0.06}, "notes": ["The RPA's orbitals, r²SCAN's and not PBEsol's, were chosen here partly because they matched measured energies and volumes slightly better, in tests that may have included this crystal."], "values": {"formation energy": -0.27, "cohesive energy": 2.79}, "minus_measured": {"formation energy": -0.01, "cohesive energy": -0.04}}], "quantum Monte Carlo and coupled clusters": [{"method": "diffusion Monte Carlo", "program": "QMCPACK 4.4.0; Quantum ESPRESSO 7.5", "structure_from": "r²SCAN+rVV10", "uncertainty_of_the_calculation": {"cohesive energy": 0.07}, "values": {"cohesive energy": 2.83}, "minus_measured": {"cohesive energy": 0.0}, "notes_on_the_results": {"notes": ["Spin–orbit coupling, which is left out, lowers the free atoms by about 0.07 eV per atom, by measured or calculated levels, so the cohesive energy of Sb₂Se₃ is too high by up to about that much, here and in a functional alike. In our tests this set-up bound solid S, Se, Br and I too weakly, by up to about 0.15 eV per atom once spin–orbit coupling was allowed for, so the cohesive energy of Sb₂Se₃ may be too low by as much."]}}]}, "without_a_value": [{"methods": ["B3LYP in our DFT code"], "why": "It ran, and gave no value of this that we count. Its report says: Elemental Sb couldn't be calculated in B3LYP, so there is no formation energy."}, {"methods": ["AFQMC on cohesion"], "why": "Our set-up doesn't run it: Its cell has over 96 electrons to be walked, which is too many for the memory that a run is given here, in the larger basis that a cohesive energy needs."}]}